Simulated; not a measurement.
{"formula": "BaMoO4", "space_group": "I4_1/a", "property": "cell", "units": {"volume": "Å³ per atom", "a": "Å", "c": "Å"}, "notes": ["The measured volume is a single paper's, mostly at room temperature, and other papers' can differ from it by 1 or 2%.", "A calculated cell leaves out zero-point and thermal expansion, unless its method names them.", "The starting structure is a measured one from the Crystallography Open Database, with 12 atoms in the primitive cell.", "The ground states with a U are in PBE+U (U = 4.38 eV on Mo).", "A method without structure_from relaxed the crystal itself. Its time sums all of its runs on this crystal, with any search of magnetic orders. A method with structure_from starts from that ground state, whose runs its time leaves out, and so does one with relaxed_again_from, which then relaxes the crystal by its own method. Runs on elements and free atoms, which many crystals share, are mostly left out too. Machines differ, so like runs' times can differ severalfold. K-points are counted before symmetry."], "measured": [{"quantity": "volume", "value": 16.67, "conditions": "at 298 K", "source": "Nogueira et al., Journal of Applied Crystallography, 2013; COD 2300459"}, {"quantity": "a", "value": 5.585, "conditions": "at 298 K", "source": "Nogueira et al., Journal of Applied Crystallography, 2013; COD 2300459"}, {"quantity": "c", "value": 12.829, "conditions": "at 298 K", "source": "Nogueira et al., Journal of Applied Crystallography, 2013; COD 2300459"}], "calculated": {"learned potentials": [{"method": "PET-MAD (a learned potential that was trained on r²SCAN), at its own relaxed structure and not DFT's", "program": "UPET 0.3.1; MACE 0.3.16; ASE 3.30", "calculation": "a look by learned potentials", "values": {"volume": 16.76}, "minus_measured": {"volume": 0.09}, "vCPU_hours": 0.5, "longest_run": "The learned potentials MACE-MPA-0, PET-MAD, PET-OMat and PET-OMATPES, relaxation in each (56 atoms): 1.7 min on 4 vCPUs (AMD EPYC)", "time_is_shared_with": ["PET-OMATPES"]}, {"method": "PET-OMATPES (a learned potential that was trained on r²SCAN), at its own relaxed structure and not DFT's", "program": "UPET 0.3.1; MACE 0.3.16; ASE 3.30", "calculation": "a look by learned potentials", "values": {"volume": 16.68}, "minus_measured": {"volume": 0.01}, "vCPU_hours": 0.5, "longest_run": "The learned potentials MACE-MPA-0, PET-MAD, PET-OMat and PET-OMATPES, relaxation in each (56 atoms): 1.7 min on 4 vCPUs (AMD EPYC)", "time_is_shared_with": ["PET-MAD"]}], "the local density approximation": [{"method": "LDA", "program": "our DFT code", "values": {"volume": 15.67, "a": 5.515, "c": 12.362}, "minus_measured": {"volume": -1.0, "a": -0.07, "c": -0.467}, "volume_above_measured_percent": -6.0, "vCPU_hours": 0.054, "longest_run": "Our DFT code, LDA single point (12 atoms, 4×4×4 k-mesh, spin-polarised): 21 s on 4 vCPUs (Intel Xeon)"}], "GGAs": [{"method": "AM05", "program": "VASP 6.6.1", "values": {"volume": 16.71, "a": 5.606, "c": 12.758}, "minus_measured": {"volume": 0.04, "a": 0.021, "c": -0.071}, "volume_above_measured_percent": 0.2}, {"method": "BLYP", "program": "our DFT code", "values": {"volume": 17.95, "a": 5.729, "c": 13.123}, "minus_measured": {"volume": 1.28, "a": 0.144, "c": 0.294}, "volume_above_measured_percent": 7.6, "vCPU_hours": 0.044, "longest_run": "Our DFT code, BLYP relaxation (12 atoms, 4×4×4 k-mesh, 9 steps): 19 s on 4 vCPUs (Intel Xeon)"}, {"method": "PBE", "program": "VASP 6.6.1", "values": {"volume": 17.26, "a": 5.659, "c": 12.938}, "minus_measured": {"volume": 0.59, "a": 0.074, "c": 0.109}, "volume_above_measured_percent": 3.5}, {"method": "PBE", "program": "our DFT code", "values": {"volume": 17.26, "a": 5.66, "c": 12.93}, "minus_measured": {"volume": 0.59, "a": 0.075, "c": 0.101}, "volume_above_measured_percent": 3.5, "vCPU_hours": 0.037, "longest_run": "Our DFT code, PBE relaxation (12 atoms, 4×4×4 k-mesh, 5 steps): 14 s on 4 vCPUs (Intel Xeon)"}, {"method": "PBEsol", "program": "our DFT code", "values": {"volume": 16.36, "a": 5.574, "c": 12.637}, "minus_measured": {"volume": -0.31, "a": -0.011, "c": -0.192}, "volume_above_measured_percent": -1.9, "vCPU_hours": 0.048, "longest_run": "Our DFT code, PBEsol single point (12 atoms, 4×4×4 k-mesh, spin-polarised): 20 s on 4 vCPUs (Intel Xeon)"}, {"method": "PBEsol", "program": "VASP 6.6.1", "values": {"volume": 16.37, "a": 5.576, "c": 12.635}, "minus_measured": {"volume": -0.3, "a": -0.009, "c": -0.194}, "volume_above_measured_percent": -1.8}, {"method": "revPBE", "program": "our DFT code", "values": {"volume": 17.95, "a": 5.721, "c": 13.161}, "minus_measured": {"volume": 1.28, "a": 0.136, "c": 0.332}, "volume_above_measured_percent": 7.7, "vCPU_hours": 0.048, "longest_run": "Our DFT code, revPBE relaxation (12 atoms, 4×4×4 k-mesh, 7 steps): 15 s on 4 vCPUs (Intel Xeon)"}, {"method": "RPBE", "program": "our DFT code", "values": {"volume": 18.19, "a": 5.742, "c": 13.243}, "minus_measured": {"volume": 1.52, "a": 0.157, "c": 0.414}, "volume_above_measured_percent": 9.1, "vCPU_hours": 0.054, "longest_run": "Our DFT code, RPBE single point with band energies (12 atoms, 4×4×4 k-mesh, bands at 62 k-points): 17 s on 4 vCPUs (Intel Xeon)"}, {"method": "PBEsol, at 300 K with vibrations, on the crystal relaxed again in that", "program": "Our DFT code; the learned potential PET-OMAD; the learned potential PET-MAD; the learned potential PET-OMat", "relaxed_again_from": "r²SCAN", "calculation": "quasi-harmonic phonons", "notes": ["Learned potentials only chose its wavevectors and screened its stability."], "values": {"volume": 16.59}, "details": {"volume": "and 16.36 without them"}, "minus_measured": {"volume": -0.08}, "vCPU_hours": 1.8, "longest_run": "Our DFT code, PBEsol relaxation (12 atoms, 4×4×4 k-mesh, 5 steps): 45 s on 4 vCPUs (Intel Xeon)"}], "GGAs with dispersion forces": [{"method": "BEEF-vdW", "program": "VASP 6.6.1", "values": {"volume": 17.65, "a": 5.689, "c": 13.087}, "minus_measured": {"volume": 0.98, "a": 0.104, "c": 0.258}, "volume_above_measured_percent": 5.8}, {"method": "optB86b-vdW", "program": "VASP 6.6.1", "values": {"volume": 16.63, "a": 5.597, "c": 12.741}, "minus_measured": {"volume": -0.04, "a": 0.012, "c": -0.088}, "volume_above_measured_percent": -0.3}, {"method": "optB88-vdW", "program": "VASP 6.6.1", "values": {"volume": 16.79, "a": 5.613, "c": 12.786}, "minus_measured": {"volume": 0.12, "a": 0.028, "c": -0.043}, "volume_above_measured_percent": 0.7}, {"method": "PBE+D3", "program": "our DFT code", "values": {"volume": 16.79, "a": 5.614, "c": 12.783}, "minus_measured": {"volume": 0.12, "a": 0.029, "c": -0.046}, "volume_above_measured_percent": 0.7, "vCPU_hours": 0.057, "longest_run": "Our DFT code, PBE+D3 relaxation (12 atoms, 4×4×4 k-mesh, 5 steps): 28 s on 4 vCPUs (Intel Xeon)"}, {"method": "rev-vdW-DF2", "program": "VASP 6.6.1", "values": {"volume": 16.71, "a": 5.605, "c": 12.764}, "minus_measured": {"volume": 0.04, "a": 0.02, "c": -0.065}, "volume_above_measured_percent": 0.2}, {"method": "revPBE+D3", "program": "our DFT code", "values": {"volume": 16.98, "a": 5.634, "c": 12.838}, "minus_measured": {"volume": 0.31, "a": 0.049, "c": 0.009}, "volume_above_measured_percent": 1.8, "vCPU_hours": 0.04, "longest_run": "Our DFT code, revPBE+D3 relaxation (12 atoms, 4×4×4 k-mesh, 6 steps): 15 s on 4 vCPUs (Intel Xeon)"}, {"method": "rVV10", "program": "VASP 6.6.1", "values": {"volume": 16.92, "a": 5.631, "c": 12.801}, "minus_measured": {"volume": 0.25, "a": 0.046, "c": -0.028}, "volume_above_measured_percent": 1.4}, {"method": "vdW-DF-cx", "program": "VASP 6.6.1", "values": {"volume": 16.5, "a": 5.585, "c": 12.694}, "minus_measured": {"volume": -0.17, "a": 0.0, "c": -0.135}, "volume_above_measured_percent": -1.1}, {"method": "vdW-DF2", "program": "VASP 6.6.1", "values": {"volume": 17.87, "a": 5.731, "c": 13.063}, "minus_measured": {"volume": 1.2, "a": 0.146, "c": 0.234}, "volume_above_measured_percent": 7.2}, {"method": "vdW-DF3-opt2", "program": "VASP 6.6.1", "values": {"volume": 16.58, "a": 5.593, "c": 12.717}, "minus_measured": {"volume": -0.09, "a": 0.008, "c": -0.112}, "volume_above_measured_percent": -0.6}], "meta-GGAs": [{"method": "LAK", "program": "VASP 6.6.1", "values": {"volume": 17.04, "a": 5.646, "c": 12.831}, "minus_measured": {"volume": 0.37, "a": 0.061, "c": 0.002}, "volume_above_measured_percent": 2.2}, {"method": "MS2", "program": "VASP 6.6.1", "values": {"volume": 16.72, "a": 5.609, "c": 12.753}, "minus_measured": {"volume": 0.05, "a": 0.024, "c": -0.076}, "volume_above_measured_percent": 0.3}, {"method": "revTPSS", "program": "VASP 6.6.1", "values": {"volume": 16.84, "a": 5.626, "c": 12.772}, "minus_measured": {"volume": 0.17, "a": 0.041, "c": -0.057}, "volume_above_measured_percent": 1.0}, {"method": "r²SCAN", "program": "our DFT code", "values": {"volume": 16.76, "a": 5.615, "c": 12.761}, "minus_measured": {"volume": 0.09, "a": 0.03, "c": -0.068}, "volume_above_measured_percent": 0.5, "vCPU_hours": 0.093, "longest_run": "Our DFT code, r²SCAN single point (12 atoms, 4×4×4 k-mesh, spin-polarised): 42 s on 4 vCPUs (Intel Xeon)"}, {"method": "r²SCAN", "program": "VASP 6.6.1", "values": {"volume": 16.78, "a": 5.618, "c": 12.759}, "minus_measured": {"volume": 0.11, "a": 0.033, "c": -0.07}, "volume_above_measured_percent": 0.6}, {"method": "r²SCAN", "program": "ABINIT 10.8.3", "values": {"volume": 16.93, "a": 5.631, "c": 12.815}, "minus_measured": {"volume": 0.26, "a": 0.046, "c": -0.014}, "volume_above_measured_percent": 1.5}, {"method": "r²SCAN+D3", "program": "our DFT code", "values": {"volume": 16.55, "a": 5.595, "c": 12.689}, "minus_measured": {"volume": -0.12, "a": 0.01, "c": -0.14}, "volume_above_measured_percent": -0.7, "vCPU_hours": 0.058, "longest_run": "Our DFT code, r²SCAN+D3 relaxation (12 atoms, 4×4×4 k-mesh, 5 steps): 17 s on 4 vCPUs (Intel Xeon)"}, {"method": "r²SCAN+D4", "program": "our DFT code", "values": {"volume": 16.59, "a": 5.599, "c": 12.699}, "minus_measured": {"volume": -0.08, "a": 0.014, "c": -0.13}, "volume_above_measured_percent": -0.5, "vCPU_hours": 0.057, "longest_run": "Our DFT code, r²SCAN+D4 relaxation (12 atoms, 4×4×4 k-mesh, 5 steps): 19 s on 4 vCPUs (Intel Xeon)"}, {"method": "r²SCAN+rVV10", "program": "our DFT code", "values": {"volume": 16.45, "a": 5.586, "c": 12.656}, "minus_measured": {"volume": -0.22, "a": 0.001, "c": -0.173}, "volume_above_measured_percent": -1.3, "vCPU_hours": 0.23, "longest_run": "Our DFT code, r²SCAN+rVV10 single point (12 atoms, 4×4×4 k-mesh, spin-polarised): 71 s on 4 vCPUs (Intel Xeon)"}, {"method": "SCAN", "program": "VASP 6.6.1", "values": {"volume": 16.6, "a": 5.608, "c": 12.67}, "minus_measured": {"volume": -0.07, "a": 0.023, "c": -0.159}, "volume_above_measured_percent": -0.4}, {"method": "r²SCAN, at 300 K with vibrations", "program": "Our DFT code; the learned potential PET-OMAD; the learned potential PET-MAD; the learned potential PET-OMat", "structure_from": "r²SCAN", "calculation": "quasi-harmonic phonons", "notes": ["Learned potentials only chose its wavevectors and screened its stability."], "values": {"volume": 16.98}, "details": {"volume": "and 16.76 without them"}, "minus_measured": {"volume": 0.31}, "vCPU_hours": 6.2, "longest_run": "Our DFT code, r²SCAN single point (24 atoms, 24 k-points): 2.5 min on 4 vCPUs (Intel Xeon)"}], "functionals with a Hubbard U": [{"method": "PBE+U", "program": "our DFT code", "values": {"volume": 17.27, "a": 5.666, "c": 12.909}, "minus_measured": {"volume": 0.6, "a": 0.081, "c": 0.08}, "volume_above_measured_percent": 3.6, "vCPU_hours": 0.059, "longest_run": "Our DFT code, PBE+U relaxation (12 atoms, 4×4×4 k-mesh, 6 steps): 18 s on 4 vCPUs (Intel Xeon)"}], "hybrid functionals": [{"method": "B3LYP", "program": "our DFT code", "values": {"volume": 17.43, "a": 5.682, "c": 12.956}, "minus_measured": {"volume": 0.76, "a": 0.097, "c": 0.127}, "volume_above_measured_percent": 4.5, "vCPU_hours": 0.55, "longest_run": "Our DFT code, B3LYP relaxation (12 atoms, 16 k-points, 6 steps): 67 s on 16 vCPUs (Intel Xeon)"}, {"method": "HSE06", "program": "our DFT code", "values": {"volume": 16.85, "a": 5.622, "c": 12.797}, "minus_measured": {"volume": 0.18, "a": 0.037, "c": -0.032}, "volume_above_measured_percent": 1.1, "vCPU_hours": 0.45, "longest_run": "Our DFT code, HSE06 relaxation (12 atoms, 16 k-points, 5 steps): 59 s on 16 vCPUs (Intel Xeon)"}, {"method": "HSE06", "program": "VASP 6.6.1", "values": {"volume": 16.87, "a": 5.622, "c": 12.808}, "minus_measured": {"volume": 0.2, "a": 0.037, "c": -0.021}, "volume_above_measured_percent": 1.2}, {"method": "HSE06+D3", "program": "our DFT code", "values": {"volume": 16.28, "a": 5.566, "c": 12.615}, "minus_measured": {"volume": -0.39, "a": -0.019, "c": -0.214}, "volume_above_measured_percent": -2.3, "vCPU_hours": 0.6, "longest_run": "Our DFT code, r²SCAN+rVV10 single point (12 atoms, 4×4×4 k-mesh, spin-polarised): 71 s on 4 vCPUs (Intel Xeon)"}, {"method": "HSEsol", "program": "our DFT code", "values": {"volume": 16.21, "a": 5.559, "c": 12.59}, "minus_measured": {"volume": -0.46, "a": -0.026, "c": -0.239}, "volume_above_measured_percent": -2.8, "vCPU_hours": 0.43, "longest_run": "Our DFT code, HSEsol relaxation (12 atoms, 16 k-points, 5 steps): 48 s on 16 vCPUs (Intel Xeon)"}, {"method": "PBE0", "program": "our DFT code", "values": {"volume": 16.83, "a": 5.62, "c": 12.788}, "minus_measured": {"volume": 0.16, "a": 0.035, "c": -0.041}, "volume_above_measured_percent": 0.9, "vCPU_hours": 0.38, "longest_run": "Our DFT code, PBE0 relaxation (12 atoms, 16 k-points, 5 steps): 43 s on 16 vCPUs (Intel Xeon)"}, {"method": "r²SCAN0", "program": "our DFT code", "values": {"volume": 16.55, "a": 5.595, "c": 12.685}, "minus_measured": {"volume": -0.12, "a": 0.01, "c": -0.144}, "volume_above_measured_percent": -0.8, "vCPU_hours": 0.41, "longest_run": "Our DFT code, r²SCAN single point (12 atoms, 4×4×4 k-mesh, spin-polarised): 42 s on 4 vCPUs (Intel Xeon)"}, {"method": "r²SCANh", "program": "our DFT code", "values": {"volume": 16.68, "a": 5.608, "c": 12.728}, "minus_measured": {"volume": 0.01, "a": 0.023, "c": -0.101}, "volume_above_measured_percent": 0.0, "vCPU_hours": 0.43, "longest_run": "Our DFT code, r²SCANh relaxation (12 atoms, 16 k-points, 5 steps): 43 s on 16 vCPUs (Intel Xeon)"}], "quantum Monte Carlo and coupled clusters": [{"method": "AFQMC", "program": "Our DFT code; VASP 6.6.1", "structure_from": "r²SCAN", "calculation": "AFQMC on the volume", "qualified_as": {"volume": "in a supercell of 12 atoms, carried to the infinite crystal by the RPA"}, "uncertainty_of_the_calculation": {"volume": 0.19}, "notes": ["Our DFT code calculated the energy by auxiliary-field quantum Monte Carlo (AFQMC) at 15.17, 16.76 and 18.53 Å³ per atom, in a supercell of 12 atoms at one k-point, with a basis made from PBEsol's orbitals. VASP carried it to the infinite crystal by the random-phase approximation (RPA) on Hartree–Fock orbitals. The cell's shape changes as it does under a slight pressure in r²SCAN. At each volume, r²SCAN relaxed the atoms."], "values": {"volume": 16.57}, "minus_measured": {"volume": -0.1}}]}, "without_a_value": [{"methods": ["r²SCAN-L in VASP"], "why": "Our set-up doesn't run it."}, {"methods": ["OFR2 in VASP"], "why": "Our set-up doesn't run it."}]}